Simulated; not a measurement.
{"formula": "Fe3C", "space_group": "Pnma", "property": "formation and cohesive energy", "units": {"formation energy": "eV per atom", "cohesive energy": "eV per atom"}, "notes": ["A measured enthalpy of formation is usually for about 298 K, and from the elements in their standard states. It includes zero-point motion and the heat that the compound and its elements take up from 0 K, which a calculated formation energy leaves out.", "The measured volume is a single paper's, mostly at room temperature, and other papers' can differ from it by 1 or 2%.", "The starting structure is a measured one from the Crystallography Open Database, with 16 atoms in the primitive cell.", "Each ground state has the lowest of a few collinear magnetic orders, which needn't be the real crystal's.", "A method without structure_from relaxed the crystal itself. Its time sums all of its runs on this crystal, with any search of magnetic orders. A method with structure_from starts from that ground state, whose runs its time leaves out, and so does one with relaxed_again_from, which then relaxes the crystal by its own method. Runs on elements and free atoms, which many crystals share, are mostly left out too. Machines differ, so like runs' times can differ severalfold. K-points are counted before symmetry."], "measured": [{"quantity": "enthalpy of formation", "value": 0.049, "conditions": "taken here to be of the form with space group Pnma", "source": "quoted by Snarski-Adamski et al., arXiv:2409.07058, 2024"}, {"quantity": "cohesive energy", "value": 5.04, "conditions": "as an enthalpy, which we made from the first enthalpy of formation above and the elements' measured enthalpies of atomisation at 298 K", "source": "for the elements, McBride et al., NASA Glenn Coefficients for Calculating Thermodynamic Properties of Individual Species, 2002; Cox et al., CODATA Key Values for Thermodynamics, 1989", "remark": "Vibrations, and the free atoms' spin–orbit coupling, usually put such a value below the cohesive energy that is calculated without them, most of all with light or with heavy elements."}], "calculated": {"learned potentials": [{"method": "MACE-MPA-0 (a learned potential that was trained on PBE), at its own relaxed structure and not DFT's", "program": "UPET 0.3.1; MACE 0.3.16; ASE 3.30", "values": {"formation energy": 0.06}, "minus_measured": {"formation energy": 0.011}, "vCPU_hours": 0.29, "longest_run": "The learned potentials MACE-MPA-0, PET-MAD, PET-OMat and PET-OMATPES, relaxation in each (16 atoms): 46 s on 4 vCPUs (AMD EPYC)", "time_is_shared_with": ["PET-OMATPES", "PET-OMat"]}, {"method": "PET-OMat (a learned potential that was trained on PBE), at its own relaxed structure and not DFT's", "program": "UPET 0.3.1; MACE 0.3.16; ASE 3.30", "values": {"formation energy": 0.05}, "minus_measured": {"formation energy": 0.001}, "vCPU_hours": 0.29, "longest_run": "The learned potentials MACE-MPA-0, PET-MAD, PET-OMat and PET-OMATPES, relaxation in each (16 atoms): 46 s on 4 vCPUs (AMD EPYC)", "time_is_shared_with": ["PET-OMATPES", "MACE-MPA-0"]}, {"method": "PET-OMATPES (a learned potential that was trained on r²SCAN), at its own relaxed structure and not DFT's", "program": "UPET 0.3.1; MACE 0.3.16; ASE 3.30", "notes": ["In our tests against r²SCAN, PET-OMATPES's formation energies were typically 0.1 eV too high for each Fe (with a scatter of 0.15)."], "values": {"formation energy": 0.141}, "minus_measured": {"formation energy": 0.092}, "vCPU_hours": 0.29, "longest_run": "The learned potentials MACE-MPA-0, PET-MAD, PET-OMat and PET-OMATPES, relaxation in each (16 atoms): 46 s on 4 vCPUs (AMD EPYC)", "time_is_shared_with": ["PET-OMat", "MACE-MPA-0"]}], "the local density approximation": [{"method": "LDA", "program": "our DFT code", "notes": ["Its PAW files were made for PBE, and in tests two programs' LDA formation energies typically differed by 0.01 eV per atom, and by 0.02 in oxides."], "values": {"formation energy": 0.021}, "minus_measured": {"formation energy": -0.028}, "volume_above_measured_percent": -13.5, "magnetic_order": "ferrimagnetic, undecided", "vCPU_hours": 70, "longest_run": "Our DFT code, LDA relaxation (16 atoms, 648 k-points, spin-polarised, 9 steps): 19 min on 32 vCPUs (AMD EPYC)"}], "GGAs": [{"method": "BLYP", "program": "our DFT code", "values": {"formation energy": 0.141}, "minus_measured": {"formation energy": 0.092}, "volume_above_measured_percent": 2.3, "magnetic_order": "ferromagnetic", "vCPU_hours": 4.4, "longest_run": "Our DFT code, BLYP relaxation (16 atoms, 240 k-points, spin-polarised, 7 steps): 2.9 min on 16 vCPUs (Intel Xeon)"}, {"method": "PBE", "program": "VASP 6.6.1", "values": {"formation energy": 0.052}, "minus_measured": {"formation energy": 0.003}, "volume_above_measured_percent": -2.6, "magnetic_order": "ferromagnetic"}, {"method": "PBE", "program": "our DFT code", "values": {"formation energy": 0.049}, "minus_measured": {"formation energy": 0.0}, "volume_above_measured_percent": -2.7, "magnetic_order": "ferromagnetic", "vCPU_hours": 5.5, "longest_run": "Our DFT code, PBE relaxation (16 atoms, 240 k-points, spin-polarised, 8 steps): 4.5 min on 16 vCPUs (Intel Xeon)"}, {"method": "PBEsol", "program": "our DFT code", "values": {"formation energy": -0.01}, "minus_measured": {"formation energy": -0.059}, "volume_above_measured_percent": -7.3, "magnetic_order": "ferromagnetic", "vCPU_hours": 4.8, "longest_run": "Our DFT code, PBEsol single point, with its SCF unconverged (16 atoms, 240 k-points, spin-polarised, light settings): 7.6 min on 4 vCPUs (AMD EPYC)", "notes_on_the_results": {"notes": ["Its formation energy is from hcp Fe (space group P6_3/mmc, antiferromagnetic in PBEsol, unlike the real metal; PBEsol puts this form 37 meV per atom lower than bcc Fe) and graphite (space group P6_3/mmc)."]}}, {"method": "PBEsol", "program": "VASP 6.6.1", "values": {"formation energy": -0.008}, "minus_measured": {"formation energy": -0.057}, "volume_above_measured_percent": -7.2, "magnetic_order": "ferromagnetic", "notes_on_the_results": {"notes": ["Its formation energy is from hcp Fe (space group P6_3/mmc, antiferromagnetic in PBEsol, unlike the real metal; PBEsol puts this form 36 meV per atom lower than bcc Fe) and graphite (space group P6_3/mmc)."]}}, {"method": "revPBE", "program": "our DFT code", "values": {"formation energy": 0.078}, "minus_measured": {"formation energy": 0.029}, "volume_above_measured_percent": -0.6, "magnetic_order": "ferromagnetic", "vCPU_hours": 3.9, "longest_run": "Our DFT code, revPBE single point (16 atoms, 200 k-points, spin-polarised, light settings): 2.3 min on 4 vCPUs (Intel Xeon)"}, {"method": "RPBE", "program": "our DFT code", "values": {"formation energy": 0.088}, "minus_measured": {"formation energy": 0.039}, "volume_above_measured_percent": 0.2, "magnetic_order": "ferromagnetic", "vCPU_hours": 4.5, "longest_run": "Our DFT code, RPBE relaxation (16 atoms, 240 k-points, spin-polarised, 7 steps): 3.1 min on 16 vCPUs (Intel Xeon)"}], "GGAs with dispersion forces": [{"method": "BEEF-vdW", "program": "VASP 6.6.1", "values": {"formation energy": 0.098}, "minus_measured": {"formation energy": 0.049}, "volume_above_measured_percent": -0.8, "magnetic_order": "ferromagnetic"}, {"method": "optB88-vdW", "program": "VASP 6.6.1", "values": {"formation energy": 0.041}, "minus_measured": {"formation energy": -0.008}, "volume_above_measured_percent": -3.0, "magnetic_order": "ferromagnetic"}, {"method": "PBE+D3", "program": "our DFT code", "values": {"formation energy": 0.019}, "minus_measured": {"formation energy": -0.03}, "volume_above_measured_percent": -5.3, "magnetic_order": "ferromagnetic", "vCPU_hours": 5.2, "longest_run": "Our DFT code, PBE+D3 single point (32 atoms, 120 k-points, spin-polarised, light settings): 4.3 min on 16 vCPUs (AMD EPYC)"}, {"method": "rev-vdW-DF2", "program": "VASP 6.6.1", "values": {"formation energy": 0.007}, "minus_measured": {"formation energy": -0.042}, "volume_above_measured_percent": -4.6, "magnetic_order": "ferromagnetic"}, {"method": "revPBE+D3", "program": "our DFT code", "values": {"formation energy": 0.016}, "minus_measured": {"formation energy": -0.033}, "volume_above_measured_percent": -5.7, "magnetic_order": "ferromagnetic", "vCPU_hours": 4.2, "longest_run": "Our DFT code, revPBE+D3 single point (32 atoms, 120 k-points, spin-polarised, light settings): 4.0 min on 16 vCPUs (AMD EPYC)"}, {"method": "rVV10", "program": "VASP 6.6.1", "values": {"formation energy": 0.115}, "minus_measured": {"formation energy": 0.066}, "volume_above_measured_percent": -1.3, "magnetic_order": "ferromagnetic"}, {"method": "vdW-DF-cx", "program": "VASP 6.6.1", "values": {"formation energy": -0.028}, "minus_measured": {"formation energy": -0.077}, "volume_above_measured_percent": -6.1, "magnetic_order": "ferromagnetic"}, {"method": "vdW-DF2", "program": "VASP 6.6.1", "values": {"formation energy": 0.198}, "minus_measured": {"formation energy": 0.149}, "volume_above_measured_percent": 4.9, "magnetic_order": "ferromagnetic"}, {"method": "vdW-DF3-opt2", "program": "VASP 6.6.1", "values": {"formation energy": 0.001}, "minus_measured": {"formation energy": -0.048}, "volume_above_measured_percent": -5.1, "magnetic_order": "ferromagnetic"}, {"method": "BEEF-vdW, with its ensemble's spread", "program": "VASP 6.6.1", "relaxed_again_from": "r²SCAN", "magnetic_order_of_its_ground_state": "ferromagnetic", "uncertainty_of_the_calculation": {"formation energy": 0.09}, "values": {"formation energy": 0.098}, "minus_measured": {"formation energy": 0.049}}], "meta-GGAs": [{"method": "LAK", "program": "VASP 6.6.1", "values": {"formation energy": 0.287}, "minus_measured": {"formation energy": 0.238}, "volume_above_measured_percent": 6.6, "magnetic_order": "ferromagnetic"}, {"method": "MS2", "program": "VASP 6.6.1", "notes": ["In our tests on magnetic metals, MS2's runs in VASP on one structure settled in states up to 0.17 eV per atom apart."], "values": {"formation energy": 0.154}, "minus_measured": {"formation energy": 0.105}, "volume_above_measured_percent": -4.1, "magnetic_order": "ferromagnetic"}, {"method": "OFR2", "program": "VASP 6.6.1", "notes": ["In our tests this functional took one or more elements, which it isn't run on, to energies that seem too low by over 0.1 eV per atom. A compound could do the same."], "values": {"formation energy": 0.056}, "minus_measured": {"formation energy": 0.007}, "volume_above_measured_percent": -4.4, "magnetic_order": "ferromagnetic"}, {"method": "revTPSS", "program": "VASP 6.6.1", "notes": ["In our tests this functional took one or more elements, which it isn't run on, to energies that seem too low by over 0.1 eV per atom. A compound could do the same."], "values": {"formation energy": 0.014}, "minus_measured": {"formation energy": -0.035}, "volume_above_measured_percent": -5.8, "magnetic_order": "ferromagnetic"}, {"method": "r²SCAN", "program": "our DFT code", "values": {"formation energy": 0.157, "cohesive energy": 5.25}, "minus_measured": {"formation energy": 0.108, "cohesive energy": 0.21}, "volume_above_measured_percent": -0.9, "magnetic_order": "ferromagnetic", "vCPU_hours": 8.5, "longest_run": "Our DFT code, r²SCAN relaxation (16 atoms, 240 k-points, spin-polarised, 10 steps): 4.4 min on 16 vCPUs (Intel Xeon)"}, {"method": "r²SCAN", "program": "VASP 6.6.1", "values": {"formation energy": 0.156, "cohesive energy": 5.25}, "minus_measured": {"formation energy": 0.107, "cohesive energy": 0.21}, "volume_above_measured_percent": -1.1, "magnetic_order": "ferromagnetic"}, {"method": "r²SCAN", "program": "ABINIT 10.8.3", "values": {"formation energy": 0.163}, "minus_measured": {"formation energy": 0.114}, "volume_above_measured_percent": -0.5, "magnetic_order": "ferromagnetic"}, {"method": "r²SCAN+D3", "program": "our DFT code", "values": {"formation energy": 0.143}, "minus_measured": {"formation energy": 0.094}, "volume_above_measured_percent": -2.2, "magnetic_order": "ferromagnetic", "vCPU_hours": 9.2, "longest_run": "Our DFT code, r²SCAN+D3 relaxation (16 atoms, 240 k-points, spin-polarised, 12 steps): 8.1 min on 16 vCPUs (Intel Xeon)"}, {"method": "r²SCAN+D4", "program": "our DFT code", "values": {"formation energy": 0.143}, "minus_measured": {"formation energy": 0.094}, "volume_above_measured_percent": -1.8, "magnetic_order": "ferromagnetic", "vCPU_hours": 11, "longest_run": "Our DFT code, r²SCAN+D4 relaxation (16 atoms, 240 k-points, spin-polarised, 20 steps): 13 min on 16 vCPUs (Intel Xeon)"}, {"method": "r²SCAN+rVV10", "program": "our DFT code", "values": {"formation energy": 0.136, "cohesive energy": 5.48}, "minus_measured": {"formation energy": 0.087, "cohesive energy": 0.44}, "volume_above_measured_percent": -1.9, "magnetic_order": "ferromagnetic", "vCPU_hours": 6.9, "longest_run": "Our DFT code, r²SCAN+rVV10 relaxation (16 atoms, 240 k-points, spin-polarised, 10 steps): 4.8 min on 16 vCPUs (AMD EPYC)"}], "hybrid functionals": [{"method": "B3LYP", "program": "our DFT code", "values": {"formation energy": 0.281}, "minus_measured": {"formation energy": 0.232}, "volume_above_measured_percent": 7.1, "magnetic_order": "ferromagnetic", "vCPU_hours": 51, "longest_run": "Our DFT code, B3LYP relaxation (16 atoms, 72 k-points, spin-polarised, 8 steps): 65 min on 16 vCPUs (Intel Xeon)"}, {"method": "HSE06", "program": "our DFT code", "values": {"formation energy": 0.24}, "minus_measured": {"formation energy": 0.191}, "volume_above_measured_percent": 4.8, "magnetic_order": "ferromagnetic", "vCPU_hours": 36, "longest_run": "Our DFT code, HSE06 relaxation (16 atoms, 72 k-points, spin-polarised, 9 steps): 39 min on 16 vCPUs (Intel Xeon)"}, {"method": "HSE06+D3", "program": "our DFT code", "values": {"formation energy": 0.215}, "minus_measured": {"formation energy": 0.166}, "volume_above_measured_percent": 1.1, "magnetic_order": "ferromagnetic", "vCPU_hours": 23, "longest_run": "Our DFT code, HSE06+D3 relaxation (16 atoms, 72 k-points, spin-polarised, 9 steps): 21 min on 16 vCPUs (AMD EPYC)"}, {"method": "HSEsol", "program": "our DFT code", "values": {"formation energy": 0.199}, "minus_measured": {"formation energy": 0.15}, "volume_above_measured_percent": 0.8, "magnetic_order": "ferromagnetic", "vCPU_hours": 22, "longest_run": "Our DFT code, HSEsol relaxation (16 atoms, 72 k-points, spin-polarised, 6 steps): 15 min on 16 vCPUs (AMD EPYC)"}, {"method": "PBE0", "program": "our DFT code", "values": {"formation energy": 0.242}, "minus_measured": {"formation energy": 0.193}, "volume_above_measured_percent": 3.8, "magnetic_order": "ferromagnetic", "vCPU_hours": 49, "longest_run": "Our DFT code, PBE0 relaxation (16 atoms, 72 k-points, spin-polarised, 7 steps): 38 min on 16 vCPUs (Intel Xeon)"}, {"method": "r²SCAN0", "program": "our DFT code", "values": {"formation energy": 0.242}, "minus_measured": {"formation energy": 0.193}, "volume_above_measured_percent": 8.4, "magnetic_order": "ferromagnetic", "vCPU_hours": 69, "longest_run": "Our DFT code, r²SCAN0 relaxation (16 atoms, 72 k-points, spin-polarised, 13 steps): 88 min on 16 vCPUs (Intel Xeon)"}, {"method": "r²SCANh", "program": "our DFT code", "values": {"formation energy": 0.226}, "minus_measured": {"formation energy": 0.177}, "volume_above_measured_percent": 3.0, "magnetic_order": "ferromagnetic", "vCPU_hours": 34, "longest_run": "Our DFT code, r²SCANh relaxation (16 atoms, 72 k-points, spin-polarised, 7 steps): 42 min on 16 vCPUs (Intel Xeon)"}], "the RPA": [{"method": "RPA", "program": "VASP 6.6.1", "structure_from": "r²SCAN", "magnetic_order_of_its_ground_state": "ferromagnetic", "uncertainty_of_the_calculation": {"formation energy": 0.06, "cohesive energy": 0.46}, "notes": ["In our two tests on magnetic alloys the RPA was no surer than r²SCAN: both came within 0.02 eV per atom of CoPt's measured formation enthalpy, and bound FePt about 0.1 too strongly.", "The RPA's orbitals, r²SCAN's and not PBEsol's, were chosen here partly because they matched measured energies and volumes slightly better, in tests that may have included this crystal."], "values": {"formation energy": 0.05, "cohesive energy": 4.89}, "minus_measured": {"formation energy": 0.0, "cohesive energy": -0.15}}]}, "without_a_value": [{"methods": ["AM05 in VASP"], "why": "It ran, and gave no value of this that we count. Its report says: Elemental C couldn't be calculated in AM05, so there is no formation energy."}, {"methods": ["optB86b-vdW in VASP"], "why": "It ran, and gave no value of this that we count. Its report says: Elemental Fe couldn't be calculated in optB86b-vdW, so there is no formation energy."}, {"methods": ["PBE+U in our DFT code"], "why": "Our set-up doesn't run it: PBE+U's Hubbard U and elements' energies were fitted to oxides, and don't hold in an alloy."}, {"methods": ["SCAN in VASP"], "why": "Our set-up doesn't run it."}, {"methods": ["r²SCAN-L in VASP"], "why": "It gave no result. The electrons settled in another state when the bands were calculated."}, {"methods": ["AFQMC on cohesion, on r²SCAN in our DFT code"], "why": "Our set-up doesn't run it: As it's set up here, AFQMC walks closed shells at one k-point, so it takes only an insulator without moments, and this crystal isn't one."}, {"methods": ["diffusion Monte Carlo on cohesion, on r²SCAN in our DFT code"], "why": "Our set-up doesn't run it: As it's set up here, diffusion Monte Carlo takes only an insulator without moments, and this crystal isn't one."}]}